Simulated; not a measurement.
{"formula": "V2AlC", "space_group": "P6_3/mmc", "property": "sound and Debye temperature", "units": {"transverse speed of sound": "km/s", "Debye temperature": "K"}, "notes": ["The starting structure is a calculated one from the Materials Project, with 8 atoms in the primitive cell.", "A method without structure_from relaxed the crystal itself. Its time sums all of its runs on this crystal, with any search of magnetic orders. A method with structure_from starts from that ground state, whose runs its time leaves out, and so does one with relaxed_again_from, which then relaxes the crystal by its own method. Runs on elements and free atoms, which many crystals share, are mostly left out too. Machines differ, so like runs' times can differ severalfold. K-points are counted before symmetry."], "notes_on_several_methods": [{"methods": ["B3LYP, from the polycrystal's moduli", "PBE0, from the polycrystal's moduli", "r²SCAN0, from the polycrystal's moduli", "r²SCANh, from the polycrystal's moduli"], "note": "With unscreened exchange a metal's shear constants may be further off."}, {"methods": ["B3LYP, from the polycrystal's moduli", "HSE06+D3, from the polycrystal's moduli", "HSE06, from the polycrystal's moduli", "HSEsol, from the polycrystal's moduli", "PBE0, from the polycrystal's moduli", "r²SCAN0, from the polycrystal's moduli", "r²SCANh, from the polycrystal's moduli"], "note": "Those differ slightly, which adds to the error of any difference between the runs, and can by itself fail a check."}], "caution": "Some of these results are doubtful; see the notes after them.", "measured": [{"quantity": "transverse speed of sound", "value": 4.91, "conditions": "by ultrasonic pulse echo, on a polycrystal", "source": "Hettinger et al., Physical Review B, 2005"}, {"quantity": "Debye temperature", "value": 696, "conditions": "from the speeds of sound, on a polycrystal", "source": "Hettinger et al., Physical Review B, 2005"}], "calculated": {"the local density approximation": [{"method": "LDA, from the elastic constants", "program": "our DFT code", "structure_from": "LDA", "calculation": "Christoffel's equation for sound", "values": {"transverse speed of sound": 5.36, "Debye temperature": 781}, "minus_measured": {"transverse speed of sound": 0.45, "Debye temperature": 85}, "vCPU_hours": 0.78, "longest_run": "Our DFT code, LDA relaxation in a fixed cell for the elastic constants (8 atoms, 3,456 k-points, 4 steps): 99 s on 16 vCPUs (Intel Xeon)"}], "GGAs": [{"method": "AM05, from the elastic constants", "program": "VASP 6.6.1", "structure_from": "AM05", "calculation": "Christoffel's equation for sound", "values": {"transverse speed of sound": 5.35, "Debye temperature": 773}, "minus_measured": {"transverse speed of sound": 0.44, "Debye temperature": 77}}, {"method": "BLYP, from the elastic constants", "program": "our DFT code", "structure_from": "BLYP", "calculation": "Christoffel's equation for sound", "values": {"transverse speed of sound": 4.98, "Debye temperature": 706}, "minus_measured": {"transverse speed of sound": 0.07, "Debye temperature": 10}, "vCPU_hours": 0.76, "longest_run": "Our DFT code, BLYP relaxation in a fixed cell for the elastic constants (8 atoms, 3,174 k-points, 5 steps): 67 s on 16 vCPUs (Intel Xeon)"}, {"method": "PBE, from the elastic constants", "program": "our DFT code", "structure_from": "PBE", "calculation": "Christoffel's equation for sound", "values": {"transverse speed of sound": 5.22, "Debye temperature": 748}, "minus_measured": {"transverse speed of sound": 0.31, "Debye temperature": 52}, "vCPU_hours": 0.44, "longest_run": "Our DFT code, PBE relaxation in a fixed cell for the elastic constants (8 atoms, 3,174 k-points, 5 steps): 49 s on 16 vCPUs (Intel Xeon)"}, {"method": "PBEsol, from the elastic constants", "program": "our DFT code", "structure_from": "PBEsol", "calculation": "Christoffel's equation for sound", "values": {"transverse speed of sound": 5.32, "Debye temperature": 769}, "minus_measured": {"transverse speed of sound": 0.41, "Debye temperature": 73}, "vCPU_hours": 0.82, "longest_run": "Our DFT code, PBEsol relaxation in a fixed cell for the elastic constants (8 atoms, 3,174 k-points, 4 steps): 1.9 min on 16 vCPUs (Intel Xeon)"}, {"method": "revPBE, from the elastic constants", "program": "our DFT code", "structure_from": "revPBE", "calculation": "Christoffel's equation for sound", "values": {"transverse speed of sound": 5.19, "Debye temperature": 740}, "minus_measured": {"transverse speed of sound": 0.28, "Debye temperature": 44}, "vCPU_hours": 0.33, "longest_run": "Our DFT code, revPBE relaxation in a fixed cell for the elastic constants (8 atoms, 2,645 k-points, 4 steps): 32 s on 16 vCPUs (AMD EPYC)"}, {"method": "RPBE, from the elastic constants", "program": "our DFT code", "structure_from": "RPBE", "calculation": "Christoffel's equation for sound", "values": {"transverse speed of sound": 5.17, "Debye temperature": 736}, "minus_measured": {"transverse speed of sound": 0.26, "Debye temperature": 40}, "vCPU_hours": 0.48, "longest_run": "Our DFT code, RPBE relaxation in a fixed cell for the elastic constants (8 atoms, 2,645 k-points, 5 steps): 49 s on 16 vCPUs (Intel Xeon)"}], "GGAs with dispersion forces": [{"method": "BEEF-vdW, from the elastic constants", "program": "VASP 6.6.1", "structure_from": "BEEF-vdW", "calculation": "Christoffel's equation for sound", "values": {"transverse speed of sound": 5.21, "Debye temperature": 746}, "minus_measured": {"transverse speed of sound": 0.3, "Debye temperature": 50}}, {"method": "optB86b-vdW, from the elastic constants", "program": "VASP 6.6.1", "structure_from": "optB86b-vdW", "calculation": "Christoffel's equation for sound", "values": {"transverse speed of sound": 5.23, "Debye temperature": 753}, "minus_measured": {"transverse speed of sound": 0.32, "Debye temperature": 57}}, {"method": "optB88-vdW, from the elastic constants", "program": "VASP 6.6.1", "structure_from": "optB88-vdW", "calculation": "Christoffel's equation for sound", "values": {"transverse speed of sound": 5.15, "Debye temperature": 738}, "minus_measured": {"transverse speed of sound": 0.24, "Debye temperature": 42}}, {"method": "PBE+D3, from the elastic constants", "program": "our DFT code", "structure_from": "PBE+D3", "calculation": "Christoffel's equation for sound", "values": {"transverse speed of sound": 5.33, "Debye temperature": 773}, "minus_measured": {"transverse speed of sound": 0.42, "Debye temperature": 77}, "vCPU_hours": 0.6, "longest_run": "Our DFT code, PBE+D3 relaxation in a fixed cell for the elastic constants (8 atoms, 3,456 k-points, 4 steps): 61 s on 16 vCPUs (Intel Xeon)"}, {"method": "rev-vdW-DF2, from the elastic constants", "program": "VASP 6.6.1", "structure_from": "rev-vdW-DF2", "calculation": "Christoffel's equation for sound", "values": {"transverse speed of sound": 5.23, "Debye temperature": 752}, "minus_measured": {"transverse speed of sound": 0.32, "Debye temperature": 56}}, {"method": "revPBE+D3, from the elastic constants", "program": "our DFT code", "structure_from": "revPBE+D3", "calculation": "Christoffel's equation for sound", "values": {"transverse speed of sound": 5.4, "Debye temperature": 787}, "minus_measured": {"transverse speed of sound": 0.49, "Debye temperature": 91}, "vCPU_hours": 0.49, "longest_run": "Our DFT code, revPBE+D3 relaxation in a fixed cell for the elastic constants (8 atoms, 3,456 k-points, 4 steps): 48 s on 16 vCPUs (AMD EPYC)"}, {"method": "rVV10, from the elastic constants", "program": "VASP 6.6.1", "structure_from": "rVV10", "calculation": "Christoffel's equation for sound", "values": {"transverse speed of sound": 5.18, "Debye temperature": 740}, "minus_measured": {"transverse speed of sound": 0.27, "Debye temperature": 44}}, {"method": "vdW-DF-cx, from the elastic constants", "program": "VASP 6.6.1", "structure_from": "vdW-DF-cx", "calculation": "Christoffel's equation for sound", "values": {"transverse speed of sound": 5.27, "Debye temperature": 761}, "minus_measured": {"transverse speed of sound": 0.36, "Debye temperature": 65}}, {"method": "vdW-DF2, from the elastic constants", "program": "VASP 6.6.1", "structure_from": "vdW-DF2", "calculation": "Christoffel's equation for sound", "values": {"transverse speed of sound": 4.96, "Debye temperature": 701}, "minus_measured": {"transverse speed of sound": 0.05, "Debye temperature": 5}}, {"method": "vdW-DF3-opt2, from the elastic constants", "program": "VASP 6.6.1", "structure_from": "vdW-DF3-opt2", "calculation": "Christoffel's equation for sound", "values": {"transverse speed of sound": 5.24, "Debye temperature": 754}, "minus_measured": {"transverse speed of sound": 0.33, "Debye temperature": 58}}], "meta-GGAs": [{"method": "LAK, from the elastic constants", "program": "VASP 6.6.1", "structure_from": "LAK", "calculation": "Christoffel's equation for sound", "values": {"transverse speed of sound": 5.33, "Debye temperature": 764}, "minus_measured": {"transverse speed of sound": 0.42, "Debye temperature": 68}}, {"method": "MS2, from the elastic constants", "program": "VASP 6.6.1", "structure_from": "MS2", "calculation": "Christoffel's equation for sound", "values": {"transverse speed of sound": 5.25, "Debye temperature": 758}, "minus_measured": {"transverse speed of sound": 0.34, "Debye temperature": 62}}, {"method": "OFR2, from the elastic constants", "program": "VASP 6.6.1", "structure_from": "OFR2", "calculation": "Christoffel's equation for sound", "values": {"transverse speed of sound": 5.23, "Debye temperature": 755}, "minus_measured": {"transverse speed of sound": 0.32, "Debye temperature": 59}}, {"method": "revTPSS, from the elastic constants", "program": "VASP 6.6.1", "structure_from": "revTPSS", "calculation": "Christoffel's equation for sound", "values": {"transverse speed of sound": 5.31, "Debye temperature": 766}, "minus_measured": {"transverse speed of sound": 0.4, "Debye temperature": 70}}, {"method": "r²SCAN+D3, from the elastic constants", "program": "our DFT code", "structure_from": "r²SCAN+D3", "calculation": "Christoffel's equation for sound", "values": {"transverse speed of sound": 5.34, "Debye temperature": 774}, "minus_measured": {"transverse speed of sound": 0.43, "Debye temperature": 78}, "vCPU_hours": 0.89, "longest_run": "Our DFT code, r²SCAN+D3 relaxation in a fixed cell for the elastic constants (8 atoms, 3,456 k-points, 4 steps): 95 s on 16 vCPUs (Intel Xeon)"}, {"method": "r²SCAN+D4, from the elastic constants", "program": "our DFT code", "structure_from": "r²SCAN+D4", "calculation": "Christoffel's equation for sound", "values": {"transverse speed of sound": 5.32, "Debye temperature": 769}, "minus_measured": {"transverse speed of sound": 0.41, "Debye temperature": 73}, "vCPU_hours": 0.74, "longest_run": "Our DFT code, r²SCAN+D4 relaxation in a fixed cell for the elastic constants (8 atoms, 3,174 k-points, 4 steps): 79 s on 16 vCPUs (AMD EPYC)"}, {"method": "r²SCAN+rVV10, from the elastic constants", "program": "our DFT code", "structure_from": "r²SCAN+rVV10", "calculation": "Christoffel's equation for sound", "values": {"transverse speed of sound": 5.31, "Debye temperature": 767}, "minus_measured": {"transverse speed of sound": 0.4, "Debye temperature": 71}, "vCPU_hours": 0.87, "longest_run": "Our DFT code, r²SCAN+rVV10 relaxation in a fixed cell for the elastic constants (8 atoms, 3,174 k-points, 4 steps): 84 s on 16 vCPUs (Intel Xeon)"}, {"method": "r²SCAN, from the elastic constants", "program": "our DFT code", "structure_from": "r²SCAN", "calculation": "Christoffel's equation for sound", "values": {"transverse speed of sound": 5.29, "Debye temperature": 763}, "minus_measured": {"transverse speed of sound": 0.38, "Debye temperature": 67}, "vCPU_hours": 0.13, "H100_GPU_hours": 0.022, "longest_run": "Our DFT code, r²SCAN relaxation in a fixed cell for the elastic constants (8 atoms, 3,174 k-points, 3 steps): 62 s on 4 vCPUs (Intel Xeon 6975P-C)"}, {"method": "r²SCAN, from the elastic constants", "program": "VASP 6.6.1", "structure_from": "r²SCAN", "calculation": "Christoffel's equation for sound", "values": {"transverse speed of sound": 5.29, "Debye temperature": 762}, "minus_measured": {"transverse speed of sound": 0.38, "Debye temperature": 66}}, {"method": "SCAN, from the elastic constants", "program": "VASP 6.6.1", "structure_from": "SCAN", "calculation": "Christoffel's equation for sound", "values": {"transverse speed of sound": 5.25, "Debye temperature": 758}, "minus_measured": {"transverse speed of sound": 0.34, "Debye temperature": 62}}], "hybrid functionals": [{"method": "B3LYP, from the polycrystal's moduli", "program": "our DFT code", "structure_from": "B3LYP", "calculation": "small strains in a hybrid", "notes": ["Our DFT code strained the relaxed crystal in B3LYP. Its stresses are corrected for a coarse k-mesh by runs of r²SCAN."], "caution": "Some of these results are doubtful; see the notes after them.", "values": {"Debye temperature": 750}, "minus_measured": {"Debye temperature": 54}, "vCPU_hours": 4.0, "longest_run": "Our DFT code, B3LYP single point for the elastic constants (8 atoms, 300 k-points): 3.0 min on 16 vCPUs (AMD EPYC)", "notes_on_the_results": {"notes": ["With 300 k-points on the coarse mesh in place of 162, the bulk and shear moduli are 180 and 131 GPa, and single strains' stiffnesses move by up to 2%."]}}, {"method": "HSE06+D3, from the polycrystal's moduli", "program": "our DFT code", "structure_from": "HSE06+D3", "calculation": "small strains in HSE06", "notes": ["Our DFT code strained the relaxed crystal in HSE06+D3. Its stresses are corrected for a coarse k-mesh by runs of r²SCAN+rVV10."], "caution": "Some of these results are doubtful; see the notes after them.", "values": {"Debye temperature": 789}, "minus_measured": {"Debye temperature": 93}, "vCPU_hours": 4.7, "longest_run": "Our DFT code, HSE06+D3 relaxation in a fixed cell for the elastic constants (8 atoms, 162 k-points, 4 steps): 3.0 min on 16 vCPUs (Intel Xeon)", "notes_on_the_results": {"notes": ["With 300 k-points on the coarse mesh in place of 162, the bulk and shear moduli are 217 and 151 GPa, and single strains' stiffnesses move by up to 1%."]}}, {"method": "HSE06, from the polycrystal's moduli", "program": "our DFT code", "structure_from": "HSE06", "calculation": "small strains in HSE06", "notes": ["Our DFT code strained the relaxed crystal in HSE06. Its stresses are corrected for a coarse k-mesh by runs of r²SCAN."], "caution": "Some of these results are doubtful; see the notes after them.", "values": {"Debye temperature": 764}, "minus_measured": {"Debye temperature": 68}, "vCPU_hours": 4.7, "longest_run": "Our DFT code, HSE06 relaxation in a fixed cell for the elastic constants (8 atoms, 162 k-points, 4 steps): 3.5 min on 16 vCPUs (Intel Xeon)", "notes_on_the_results": {"notes": ["With 300 k-points on the coarse mesh in place of 162, the bulk and shear moduli are 196 and 138 GPa, and single strains' stiffnesses move by up to 1%."]}}, {"method": "HSEsol, from the polycrystal's moduli", "program": "our DFT code", "structure_from": "HSEsol", "calculation": "small strains in a hybrid", "notes": ["Our DFT code strained the relaxed crystal in HSEsol. Its stresses are corrected for a coarse k-mesh by runs of r²SCAN."], "caution": "Some of these results are doubtful; see the notes after them.", "values": {"Debye temperature": 783}, "minus_measured": {"Debye temperature": 87}, "vCPU_hours": 4.8, "longest_run": "Our DFT code, r²SCAN relaxation in a fixed cell for the elastic constants (8 atoms, 3,456 k-points, 4 steps): 2.7 min on 16 vCPUs (Intel Xeon)", "notes_on_the_results": {"notes": ["With 300 k-points on the coarse mesh in place of 162, the bulk and shear moduli are 205 and 146 GPa, and single strains' stiffnesses move by up to 1%."]}}, {"method": "PBE0, from the polycrystal's moduli", "program": "our DFT code", "structure_from": "PBE0", "calculation": "small strains in a hybrid", "notes": ["Our DFT code strained the relaxed crystal in PBE0. Its stresses are corrected for a coarse k-mesh by runs of r²SCAN."], "caution": "Some of these results are doubtful; see the notes after them.", "values": {"Debye temperature": 786}, "minus_measured": {"Debye temperature": 90}, "vCPU_hours": 4.9, "longest_run": "Our DFT code, PBE0 relaxation in a fixed cell for the elastic constants (8 atoms, 162 k-points, 3 steps): 2.8 min on 16 vCPUs (AMD EPYC)", "notes_on_the_results": {"notes": ["With 300 k-points on the coarse mesh in place of 162, the bulk and shear moduli are 200 and 147 GPa, and single strains' stiffnesses move by up to 4%."]}}, {"method": "r²SCAN0, from the polycrystal's moduli", "program": "our DFT code", "structure_from": "r²SCAN0", "calculation": "small strains in a hybrid", "notes": ["Our DFT code strained the relaxed crystal in r²SCAN0. Its stresses are corrected for a coarse k-mesh by runs of r²SCAN."], "caution": "Some of these results are doubtful; see the notes after them.", "values": {"Debye temperature": 771}, "minus_measured": {"Debye temperature": 75}, "vCPU_hours": 5.9, "longest_run": "Our DFT code, r²SCAN0 relaxation in a fixed cell for the elastic constants (8 atoms, 162 k-points, 5 steps): 3.8 min on 16 vCPUs (AMD EPYC)", "notes_on_the_results": {"notes": ["With 300 k-points on the coarse mesh in place of 162, the bulk and shear moduli are 207 and 137 GPa, and single strains' stiffnesses move by up to 12%."]}}, {"method": "r²SCANh, from the polycrystal's moduli", "program": "our DFT code", "structure_from": "r²SCANh", "calculation": "small strains in a hybrid", "notes": ["Our DFT code strained the relaxed crystal in r²SCANh. Its stresses are corrected for a coarse k-mesh by runs of r²SCAN."], "caution": "Some of these results are doubtful; see the notes after them.", "values": {"Debye temperature": 768}, "minus_measured": {"Debye temperature": 72}, "vCPU_hours": 4.5, "longest_run": "Our DFT code, r²SCANh relaxation in a fixed cell for the elastic constants (8 atoms, 162 k-points, 4 steps): 2.7 min on 16 vCPUs (Intel Xeon)", "notes_on_the_results": {"notes": ["With 300 k-points on the coarse mesh in place of 162, the bulk and shear moduli are 195 and 140 GPa, and single strains' stiffnesses move by up to 2%."]}}]}, "without_a_value": [{"methods": ["Christoffel's equation for sound, on PBE+U in our DFT code"], "why": "Our set-up doesn't run it: It has no ground state to start from. PBE+U's Hubbard U and elements' energies were fitted to oxides, and don't hold in an alloy."}], "notes_on_the_results": {"notes_on_several_methods": [{"methods": ["B3LYP, from the polycrystal's moduli", "HSE06+D3, from the polycrystal's moduli", "HSE06, from the polycrystal's moduli", "HSEsol, from the polycrystal's moduli", "PBE0, from the polycrystal's moduli", "r²SCAN0, from the polycrystal's moduli", "r²SCANh, from the polycrystal's moduli"], "note": "r²SCAN has next to no gap there, so that correction is rough."}]}}